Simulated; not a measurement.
{"formula": "CaIrO3", "space_group": "Cmcm", "property": "cell", "units": {"volume": "Å³ per atom", "a": "Å", "b": "Å", "c": "Å"}, "notes": ["The measured volume is a single paper's, mostly at room temperature, and other papers' can differ from it by 1 or 2%.", "A calculated cell leaves out zero-point and thermal expansion, unless its method names them.", "The starting structure is a measured one from the Crystallography Open Database, with 10 atoms in the primitive cell.", "Each ground state has the lowest of a few collinear magnetic orders, which needn't be the real crystal's.", "A method without structure_from relaxed the crystal itself. Its time sums all of its runs on this crystal, with any search of magnetic orders. A method with structure_from starts from that ground state, whose runs its time leaves out, and so does one with relaxed_again_from, which then relaxes the crystal by its own method. Runs on elements and free atoms, which many crystals share, are mostly left out too. Machines differ, so like runs' times can differ severalfold. K-points are counted before symmetry."], "notes_on_several_methods": [{"methods": ["AM05", "BLYP", "PBE", "PBEsol", "revPBE", "RPBE", "PBEsol, at 300 K with vibrations, on the crystal relaxed again in that", "BEEF-vdW", "optB86b-vdW", "optB88-vdW", "PBE+D3", "rev-vdW-DF2", "revPBE+D3", "rVV10", "vdW-DF-cx", "vdW-DF2", "vdW-DF3-opt2", "MS2", "revTPSS", "r²SCAN", "r²SCAN+D3", "r²SCAN+D4", "r²SCAN+rVV10", "r²SCAN, at 300 K with vibrations"], "note": "The ground state's runs didn't search the filling of the open d or f shell, so a state of lower energy, perhaps with a gap, may have been missed."}], "measured": [{"quantity": "volume", "value": 11.31, "conditions": "at 293 K", "source": "Martin et al., American Mineralogist, 2007; COD 9010357"}, {"quantity": "a", "value": 3.136, "conditions": "at 293 K", "source": "Martin et al., American Mineralogist, 2007; COD 9010357"}, {"quantity": "b", "value": 9.884, "conditions": "at 293 K", "source": "Martin et al., American Mineralogist, 2007; COD 9010357"}, {"quantity": "c", "value": 7.299, "conditions": "at 293 K", "source": "Martin et al., American Mineralogist, 2007; COD 9010357"}], "calculated": {"the local density approximation": [{"method": "LDA", "program": "our DFT code", "values": {"volume": 10.78, "a": 3.145, "b": 9.542, "c": 7.182}, "minus_measured": {"volume": -0.53, "a": 0.009, "b": -0.342, "c": -0.117}, "volume_above_measured_percent": -4.7, "magnetic_order": "none", "vCPU_hours": 0.14, "longest_run": "Our DFT code, LDA relaxation (10 atoms, 400 k-points, 6 steps): 16 s on 4 vCPUs (AMD EPYC)"}], "GGAs": [{"method": "AM05", "program": "VASP 6.6.1", "values": {"volume": 11.15, "a": 3.173, "b": 9.693, "c": 7.251}, "minus_measured": {"volume": -0.16, "a": 0.037, "b": -0.191, "c": -0.048}, "volume_above_measured_percent": -1.4, "magnetic_order": "ferromagnetic, undecided"}, {"method": "BLYP", "program": "our DFT code", "values": {"volume": 12.03, "a": 3.238, "b": 10.022, "c": 7.414}, "minus_measured": {"volume": 0.72, "a": 0.102, "b": 0.138, "c": 0.115}, "volume_above_measured_percent": 6.4, "magnetic_order": "antiferromagnetic", "vCPU_hours": 1.5, "longest_run": "Our DFT code, BLYP single point with band energies (20 atoms, 384 k-points, bands at 188 k-points, spin-polarised): 1.7 min on 16 vCPUs (Intel Xeon)"}, {"method": "PBE", "program": "our DFT code", "values": {"volume": 11.6, "a": 3.204, "b": 9.865, "c": 7.338}, "minus_measured": {"volume": 0.29, "a": 0.068, "b": -0.019, "c": 0.039}, "volume_above_measured_percent": 2.5, "magnetic_order": "antiferromagnetic", "vCPU_hours": 2.3, "longest_run": "Our DFT code, PBE single point (40 atoms, 48 k-points, spin-polarised, light settings): 2.3 min on 16 vCPUs (AMD EPYC)"}, {"method": "PBEsol", "program": "our DFT code", "values": {"volume": 11.13, "a": 3.172, "b": 9.682, "c": 7.248}, "minus_measured": {"volume": -0.18, "a": 0.036, "b": -0.202, "c": -0.051}, "volume_above_measured_percent": -1.6, "magnetic_order": "antiferromagnetic", "vCPU_hours": 1.2, "longest_run": "Our DFT code, PBEsol single point with band energies (20 atoms, 432 k-points, bands at 188 k-points, spin-polarised): 41 s on 16 vCPUs (AMD EPYC)"}, {"method": "revPBE", "program": "our DFT code", "values": {"volume": 11.86, "a": 3.222, "b": 9.961, "c": 7.389}, "minus_measured": {"volume": 0.55, "a": 0.086, "b": 0.077, "c": 0.09}, "volume_above_measured_percent": 4.8, "magnetic_order": "antiferromagnetic", "vCPU_hours": 1.4, "longest_run": "Our DFT code, revPBE single point with band energies (20 atoms, 384 k-points, bands at 188 k-points, spin-polarised): 64 s on 16 vCPUs (AMD EPYC)"}, {"method": "RPBE", "program": "our DFT code", "values": {"volume": 11.95, "a": 3.229, "b": 9.994, "c": 7.408}, "minus_measured": {"volume": 0.64, "a": 0.093, "b": 0.11, "c": 0.109}, "volume_above_measured_percent": 5.7, "magnetic_order": "antiferromagnetic", "vCPU_hours": 1.1, "longest_run": "Our DFT code, RPBE single point with band energies (20 atoms, 384 k-points, bands at 188 k-points, spin-polarised): 51 s on 16 vCPUs (AMD EPYC)"}, {"method": "PBEsol, at 300 K with vibrations, on the crystal relaxed again in that", "program": "Our DFT code; the learned potential PET-OMat", "relaxed_again_from": "r²SCAN", "calculation": "quasi-harmonic phonons", "magnetic_order_of_its_ground_state": "antiferromagnetic, undecided", "notes": ["Learned potentials only chose its wavevectors and screened its stability."], "values": {"volume": 11.26}, "details": {"volume": "and 11.13 without them"}, "minus_measured": {"volume": -0.05}, "vCPU_hours": 14, "longest_run": "Our DFT code, PBEsol single point (40 atoms, 80 k-points, spin-polarised): 2.5 min on 16 vCPUs (Intel Xeon)"}], "GGAs with dispersion forces": [{"method": "BEEF-vdW", "program": "VASP 6.6.1", "values": {"volume": 11.77, "a": 3.212, "b": 9.939, "c": 7.376}, "minus_measured": {"volume": 0.46, "a": 0.076, "b": 0.055, "c": 0.077}, "volume_above_measured_percent": 4.1, "magnetic_order": "antiferromagnetic, undecided"}, {"method": "optB86b-vdW", "program": "VASP 6.6.1", "values": {"volume": 11.31, "a": 3.185, "b": 9.737, "c": 7.294}, "minus_measured": {"volume": 0.0, "a": 0.049, "b": -0.147, "c": -0.005}, "volume_above_measured_percent": 0.0, "magnetic_order": "antiferromagnetic, undecided"}, {"method": "optB88-vdW", "program": "VASP 6.6.1", "values": {"volume": 11.45, "a": 3.196, "b": 9.795, "c": 7.319}, "minus_measured": {"volume": 0.14, "a": 0.06, "b": -0.089, "c": 0.02}, "volume_above_measured_percent": 1.3, "magnetic_order": "antiferromagnetic, undecided"}, {"method": "PBE+D3", "program": "our DFT code", "values": {"volume": 11.33, "a": 3.185, "b": 9.753, "c": 7.295}, "minus_measured": {"volume": 0.02, "a": 0.049, "b": -0.131, "c": -0.004}, "volume_above_measured_percent": 0.2, "magnetic_order": "antiferromagnetic", "vCPU_hours": 1.9, "longest_run": "Our DFT code, PBE+D3 single point (20 atoms, 384 k-points, spin-polarised): 87 s on 16 vCPUs (AMD EPYC)"}, {"method": "rev-vdW-DF2", "program": "VASP 6.6.1", "values": {"volume": 11.33, "a": 3.187, "b": 9.751, "c": 7.295}, "minus_measured": {"volume": 0.02, "a": 0.051, "b": -0.133, "c": -0.004}, "volume_above_measured_percent": 0.2, "magnetic_order": "antiferromagnetic, undecided"}, {"method": "revPBE+D3", "program": "our DFT code", "values": {"volume": 11.32, "a": 3.183, "b": 9.742, "c": 7.302}, "minus_measured": {"volume": 0.01, "a": 0.047, "b": -0.142, "c": 0.003}, "volume_above_measured_percent": 0.1, "magnetic_order": "antiferromagnetic", "vCPU_hours": 1.1, "longest_run": "Our DFT code, revPBE+D3 single point with band energies (20 atoms, 384 k-points, bands at 188 k-points, spin-polarised): 45 s on 16 vCPUs (AMD EPYC)"}, {"method": "rVV10", "program": "VASP 6.6.1", "values": {"volume": 11.73, "a": 3.22, "b": 9.884, "c": 7.37}, "minus_measured": {"volume": 0.42, "a": 0.084, "b": 0.0, "c": 0.071}, "volume_above_measured_percent": 3.7, "magnetic_order": "antiferromagnetic"}, {"method": "vdW-DF-cx", "program": "VASP 6.6.1", "values": {"volume": 11.19, "a": 3.176, "b": 9.69, "c": 7.273}, "minus_measured": {"volume": -0.12, "a": 0.04, "b": -0.194, "c": -0.026}, "volume_above_measured_percent": -1.1, "magnetic_order": "antiferromagnetic, undecided"}, {"method": "vdW-DF2", "program": "VASP 6.6.1", "values": {"volume": 12.25, "a": 3.258, "b": 10.075, "c": 7.465}, "minus_measured": {"volume": 0.94, "a": 0.122, "b": 0.191, "c": 0.166}, "volume_above_measured_percent": 8.3, "magnetic_order": "antiferromagnetic, undecided"}, {"method": "vdW-DF3-opt2", "program": "VASP 6.6.1", "values": {"volume": 11.28, "a": 3.183, "b": 9.73, "c": 7.285}, "minus_measured": {"volume": -0.03, "a": 0.047, "b": -0.154, "c": -0.014}, "volume_above_measured_percent": -0.3, "magnetic_order": "antiferromagnetic, undecided"}], "meta-GGAs": [{"method": "LAK", "program": "VASP 6.6.1", "values": {"volume": 11.62, "a": 3.199, "b": 9.937, "c": 7.312}, "minus_measured": {"volume": 0.31, "a": 0.063, "b": 0.053, "c": 0.013}, "volume_above_measured_percent": 2.7, "magnetic_order": "antiferromagnetic"}, {"method": "MS2", "program": "VASP 6.6.1", "notes": ["In our tests on magnetic metals, MS2's runs in VASP on one structure settled in states up to 0.17 eV per atom apart."], "values": {"volume": 11.28, "a": 3.169, "b": 9.771, "c": 7.283}, "minus_measured": {"volume": -0.03, "a": 0.033, "b": -0.113, "c": -0.016}, "volume_above_measured_percent": -0.3, "magnetic_order": "antiferromagnetic, undecided"}, {"method": "revTPSS", "program": "VASP 6.6.1", "values": {"volume": 11.32, "a": 3.18, "b": 9.743, "c": 7.307}, "minus_measured": {"volume": 0.01, "a": 0.044, "b": -0.141, "c": 0.008}, "volume_above_measured_percent": 0.1, "magnetic_order": "antiferromagnetic"}, {"method": "r²SCAN", "program": "our DFT code", "values": {"volume": 11.3, "a": 3.17, "b": 9.778, "c": 7.288}, "minus_measured": {"volume": -0.01, "a": 0.034, "b": -0.106, "c": -0.011}, "volume_above_measured_percent": -0.1, "magnetic_order": "antiferromagnetic, undecided", "vCPU_hours": 2.2, "H100_GPU_hours": 0.0023, "longest_run": "Our DFT code, r²SCAN single point (20 atoms, 432 k-points, spin-polarised): 6.2 min on 4 vCPUs (AMD EPYC 7R43)"}, {"method": "r²SCAN", "program": "VASP 6.6.1", "values": {"volume": 11.3, "a": 3.17, "b": 9.776, "c": 7.294}, "minus_measured": {"volume": -0.01, "a": 0.034, "b": -0.108, "c": -0.005}, "volume_above_measured_percent": -0.1, "magnetic_order": "ferromagnetic, undecided"}, {"method": "r²SCAN+D3", "program": "our DFT code", "values": {"volume": 11.18, "a": 3.162, "b": 9.728, "c": 7.269}, "minus_measured": {"volume": -0.13, "a": 0.026, "b": -0.156, "c": -0.03}, "volume_above_measured_percent": -1.2, "magnetic_order": "antiferromagnetic, undecided", "vCPU_hours": 2.2, "longest_run": "Our DFT code, r²SCAN+D3 single point with band energies (20 atoms, 432 k-points, bands at 188 k-points, spin-polarised): 62 s on 16 vCPUs (AMD EPYC)"}, {"method": "r²SCAN+D4", "program": "our DFT code", "values": {"volume": 11.21, "a": 3.164, "b": 9.738, "c": 7.274}, "minus_measured": {"volume": -0.1, "a": 0.028, "b": -0.146, "c": -0.025}, "volume_above_measured_percent": -0.9, "magnetic_order": "antiferromagnetic, undecided", "vCPU_hours": 2.5, "longest_run": "Our DFT code, r²SCAN+D4 single point (20 atoms, 432 k-points, spin-polarised): 1.8 min on 16 vCPUs (Intel Xeon)"}, {"method": "r²SCAN+rVV10", "program": "our DFT code", "values": {"volume": 11.18, "a": 3.163, "b": 9.725, "c": 7.27}, "minus_measured": {"volume": -0.13, "a": 0.027, "b": -0.159, "c": -0.029}, "volume_above_measured_percent": -1.2, "magnetic_order": "antiferromagnetic, undecided", "vCPU_hours": 2.8, "longest_run": "Our DFT code, r²SCAN+rVV10 single point with band energies (20 atoms, 432 k-points, bands at 188 k-points, spin-polarised): 79 s on 16 vCPUs (AMD EPYC)"}, {"method": "SCAN", "program": "VASP 6.6.1", "values": {"volume": 11.22, "a": 3.167, "b": 9.787, "c": 7.241}, "minus_measured": {"volume": -0.09, "a": 0.031, "b": -0.097, "c": -0.058}, "volume_above_measured_percent": -0.8, "magnetic_order": "antiferromagnetic"}, {"method": "r²SCAN, at 300 K with vibrations", "program": "Our DFT code; the learned potential PET-OMat", "structure_from": "r²SCAN", "calculation": "quasi-harmonic phonons", "magnetic_order_of_its_ground_state": "antiferromagnetic, undecided", "notes": ["Learned potentials only chose its wavevectors and screened its stability."], "values": {"volume": 11.42}, "details": {"volume": "and 11.30 without them"}, "minus_measured": {"volume": 0.11}, "vCPU_hours": 16, "longest_run": "Our DFT code, r²SCAN single point (20 atoms, 300 k-points, spin-polarised): 2.0 min on 16 vCPUs (AMD EPYC)"}], "hybrid functionals": [{"method": "B3LYP", "program": "our DFT code", "values": {"volume": 11.63, "a": 3.196, "b": 9.974, "c": 7.299}, "minus_measured": {"volume": 0.32, "a": 0.06, "b": 0.09, "c": 0.0}, "volume_above_measured_percent": 2.9, "magnetic_order": "antiferromagnetic, undecided", "vCPU_hours": 100, "H100_GPU_hours": 0.0011, "longest_run": "Our DFT code, B3LYP relaxation (20 atoms, 96 k-points, spin-polarised, 7 steps): 65 min on 32 vCPUs (AMD EPYC)"}, {"method": "HSE06", "program": "our DFT code", "values": {"volume": 11.26, "a": 3.162, "b": 9.846, "c": 7.232}, "minus_measured": {"volume": -0.05, "a": 0.026, "b": -0.038, "c": -0.067}, "volume_above_measured_percent": -0.5, "magnetic_order": "antiferromagnetic, undecided", "vCPU_hours": 62, "H100_GPU_hours": 0.0011, "longest_run": "Our DFT code, HSE06 relaxation (20 atoms, 96 k-points, spin-polarised, 6 steps): 33 min on 32 vCPUs (Intel Xeon)"}, {"method": "HSE06+D3", "program": "our DFT code", "values": {"volume": 10.96, "a": 3.141, "b": 9.718, "c": 7.181}, "minus_measured": {"volume": -0.35, "a": 0.005, "b": -0.166, "c": -0.118}, "volume_above_measured_percent": -3.1, "magnetic_order": "antiferromagnetic, undecided", "vCPU_hours": 56, "longest_run": "Our DFT code, HSE06+D3 relaxation (20 atoms, 96 k-points, spin-polarised, 6 steps): 37 min on 16 vCPUs (AMD EPYC)"}, {"method": "HSEsol", "program": "our DFT code", "values": {"volume": 10.96, "a": 3.141, "b": 9.731, "c": 7.172}, "minus_measured": {"volume": -0.35, "a": 0.005, "b": -0.153, "c": -0.127}, "volume_above_measured_percent": -3.1, "magnetic_order": "antiferromagnetic, undecided", "vCPU_hours": 107, "H100_GPU_hours": 0.0011, "longest_run": "Our DFT code, HSEsol relaxation (20 atoms, 96 k-points, spin-polarised, 6 steps): 32 min on 32 vCPUs (Intel Xeon)"}, {"method": "PBE0", "program": "our DFT code", "values": {"volume": 11.26, "a": 3.161, "b": 9.848, "c": 7.232}, "minus_measured": {"volume": -0.05, "a": 0.025, "b": -0.036, "c": -0.067}, "volume_above_measured_percent": -0.5, "magnetic_order": "antiferromagnetic, undecided", "vCPU_hours": 99, "H100_GPU_hours": 0.0011, "longest_run": "Our DFT code, PBE0 relaxation (20 atoms, 96 k-points, spin-polarised, 7 steps): 54 min on 32 vCPUs (Intel Xeon)"}, {"method": "r²SCAN0", "program": "our DFT code", "values": {"volume": 11.11, "a": 3.145, "b": 9.804, "c": 7.207}, "minus_measured": {"volume": -0.2, "a": 0.009, "b": -0.08, "c": -0.092}, "volume_above_measured_percent": -1.8, "magnetic_order": "antiferromagnetic", "vCPU_hours": 51, "H100_GPU_hours": 0.0011, "longest_run": "Our DFT code, r²SCAN0 relaxation (20 atoms, 96 k-points, spin-polarised, 7 steps): 22 min on 32 vCPUs (AMD EPYC)"}, {"method": "r²SCANh", "program": "our DFT code", "values": {"volume": 11.23, "a": 3.167, "b": 9.801, "c": 7.233}, "minus_measured": {"volume": -0.08, "a": 0.031, "b": -0.083, "c": -0.066}, "volume_above_measured_percent": -0.8, "magnetic_order": "antiferromagnetic, undecided", "vCPU_hours": 100, "H100_GPU_hours": 0.0011, "longest_run": "Our DFT code, r²SCANh relaxation (20 atoms, 96 k-points, spin-polarised, 7 steps): 52 min on 32 vCPUs (Intel Xeon)"}]}, "without_a_value": [{"methods": ["OFR2 in VASP"], "why": "Our set-up doesn't run it."}, {"methods": ["AFQMC on the volume, on r²SCAN in our DFT code"], "why": "Our set-up doesn't run it: As it's set up here, AFQMC walks closed shells at one k-point, so it takes only an insulator without moments, and this crystal isn't one."}]}